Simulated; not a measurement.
{"formula": "Tm", "space_group": "P6_3/mmc", "property": "heat capacity and entropy", "units": {"heat capacity": "J/(K·mol of atoms)", "standard entropy": "J/(K·mol of atoms)"}, "notes": ["A measured heat capacity is at constant pressure, and so tends to lie above one at constant volume. It also includes any share of the spins and of the conduction electrons.", "A measured entropy includes any share of the spins and of the conduction electrons, and what expansion adds, which a value at a fixed volume leaves out.", "The starting structure is a measured one from the Crystallography Open Database, with 2 atoms in the primitive cell.", "Our PAW files hold the 4f electrons of Tm in the core, as those of a trivalent ion, so its 4f moments and levels are left out unless a method treats that shell by name.", "Each ground state has the lowest of a few collinear magnetic orders, which needn't be the real crystal's.", "A method without structure_from relaxed the crystal itself. Its time sums all of its runs on this crystal, with any search of magnetic orders. A method with structure_from starts from that ground state, whose runs its time leaves out, and so does one with relaxed_again_from, which then relaxes the crystal by its own method. Runs on elements and free atoms, which many crystals share, are mostly left out too. Machines differ, so like runs' times can differ severalfold. K-points are counted before symmetry."], "measured": [{"quantity": "heat capacity", "value": 27, "conditions": "at 298 K", "source": "quoted by the CRC Handbook of Chemistry and Physics, 2000"}, {"quantity": "standard entropy", "value": 74, "conditions": "at 298 K", "source": "quoted by the CRC Handbook of Chemistry and Physics, 2000"}], "calculated": {"learned potentials": [{"method": "PET-OMat, quasi-harmonic to first order, at constant pressure, on a structure that the potential relaxed and DFT didn't, at 300 K", "program": "the learned potential PET-OMat", "relaxed_again_from": "r²SCAN", "calculation": "quasi-harmonic phonons in a learned potential", "values": {"heat capacity": 24.8}, "minus_measured": {"heat capacity": -2.2}, "vCPU_hours": 0.049, "longest_run": "The learned potential PET-OMat, relaxation, and quasi-harmonic phonons in supercells (2-atom unit cell): 30 s on 4 vCPUs (AMD EPYC)"}], "GGAs": [{"method": "PBEsol, quasi-harmonic to first order, at constant pressure, with the electrons' part, if any, at 300 K, on the crystal relaxed again in that", "program": "The DFT code; the learned potential PET-OMat", "relaxed_again_from": "r²SCAN", "calculation": "quasi-harmonic phonons", "notes": ["Learned potentials only chose its wavevectors and screened its stability."], "values": {"heat capacity": 25.9}, "minus_measured": {"heat capacity": -1.1}, "vCPU_hours": 0.28, "longest_run": "PBEsol single point (8 atoms, 140 k-points, 530 eV cutoff): 17 s on 4 vCPUs (AMD EPYC)"}], "meta-GGAs": [{"method": "r²SCAN, quasi-harmonic to first order, at constant pressure, with the electrons' part, if any, at 300 K", "program": "The DFT code; the learned potential PET-OMat", "structure_from": "r²SCAN", "calculation": "quasi-harmonic phonons", "magnetic_order_of_its_ground_state": "ferromagnetic", "notes": ["Learned potentials only chose its wavevectors and screened its stability."], "values": {"heat capacity": 25.4}, "minus_measured": {"heat capacity": -1.6}, "vCPU_hours": 3.6, "longest_run": "r²SCAN single point (8 atoms, 140 k-points, spin-polarised): 92 s on 16 vCPUs (Intel Xeon)"}]}, "without_a_value": [{"methods": ["quasi-harmonic phonons in a learned potential (potential: PET-MAD), on r²SCAN"]}, {"methods": ["quasi-harmonic phonons in a learned potential (potential: PET-OMAD), on r²SCAN"]}]}